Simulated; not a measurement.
{"formula": "NiAl", "space_group": "Pm-3m", "property": "cell", "units": {"volume": "Å³ per atom", "a": "Å"}, "notes": ["The measured volume is a single paper's, mostly at room temperature, and other papers' can differ from it by 1 or 2%.", "A calculated cell leaves out zero-point and thermal expansion, unless its method names them.", "The starting structure is a measured one from the Crystallography Open Database, with 2 atoms in the primitive cell.", "A method without structure_from relaxed the crystal itself. Its time sums all of its runs on this crystal, with any search of magnetic orders. A method with structure_from starts from that ground state, whose runs its time leaves out, and so does one with relaxed_again_from, which then relaxes the crystal by its own method. Runs on elements and free atoms, which many crystals share, are mostly left out too. Machines differ, so like runs' times can differ severalfold. K-points are counted before symmetry."], "measured": [{"quantity": "volume", "value": 11.96, "conditions": "at an unlisted temperature", "source": "Wyckoff, Crystal Structures, volume 1, 1963; COD 9008802"}, {"quantity": "a", "value": 2.881, "conditions": "at an unlisted temperature", "source": "Wyckoff, Crystal Structures, volume 1, 1963; COD 9008802"}], "calculated": {"learned potentials": [{"method": "MACE-MPA-0 (a learned potential that was trained on PBE), at its own relaxed structure and not DFT's", "program": "UPET 0.3.1; MACE 0.3.16; ASE 3.30", "calculation": "a look by learned potentials", "values": {"volume": 11.99}, "minus_measured": {"volume": 0.03}, "vCPU_hours": 0.44, "longest_run": "The learned potentials MACE-MPA-0, PET-MAD, PET-OMat and PET-OMATPES, relaxation in each (24 atoms): 38 s on 4 vCPUs (Intel Xeon)", "time_is_shared_with": ["PET-OMATPES", "PET-OMat"]}, {"method": "PET-OMat (a learned potential that was trained on PBE), at its own relaxed structure and not DFT's", "program": "UPET 0.3.1; MACE 0.3.16; ASE 3.30", "calculation": "a look by learned potentials", "values": {"volume": 12.01}, "minus_measured": {"volume": 0.05}, "vCPU_hours": 0.44, "longest_run": "The learned potentials MACE-MPA-0, PET-MAD, PET-OMat and PET-OMATPES, relaxation in each (24 atoms): 38 s on 4 vCPUs (Intel Xeon)", "time_is_shared_with": ["PET-OMATPES", "MACE-MPA-0"]}, {"method": "PET-OMATPES (a learned potential that was trained on r²SCAN), at its own relaxed structure and not DFT's", "program": "UPET 0.3.1; MACE 0.3.16; ASE 3.30", "calculation": "a look by learned potentials", "values": {"volume": 11.7}, "minus_measured": {"volume": -0.26}, "vCPU_hours": 0.44, "longest_run": "The learned potentials MACE-MPA-0, PET-MAD, PET-OMat and PET-OMATPES, relaxation in each (24 atoms): 38 s on 4 vCPUs (Intel Xeon)", "time_is_shared_with": ["PET-OMat", "MACE-MPA-0"]}], "the local density approximation": [{"method": "LDA", "program": "our DFT code", "values": {"volume": 11.36, "a": 2.832}, "minus_measured": {"volume": -0.6, "a": -0.049}, "volume_above_measured_percent": -5.0, "vCPU_hours": 0.016, "longest_run": "Our DFT code, LDA relaxation (2 atoms, 9,826 k-points, 3 steps): 5 s on 4 vCPUs (AMD EPYC)"}], "GGAs": [{"method": "AM05", "program": "VASP 6.6.1", "values": {"volume": 11.73, "a": 2.862}, "minus_measured": {"volume": -0.23, "a": -0.019}, "volume_above_measured_percent": -1.9}, {"method": "BLYP", "program": "our DFT code", "values": {"volume": 12.48, "a": 2.922}, "minus_measured": {"volume": 0.52, "a": 0.041}, "volume_above_measured_percent": 4.3, "vCPU_hours": 0.017, "longest_run": "Our DFT code, BLYP relaxation (2 atoms, 8,788 k-points, 4 steps): 5 s on 4 vCPUs (AMD EPYC)"}, {"method": "PBE", "program": "VASP 6.6.1", "values": {"volume": 12.12, "a": 2.894}, "minus_measured": {"volume": 0.16, "a": 0.013}, "volume_above_measured_percent": 1.3}, {"method": "PBE", "program": "our DFT code", "values": {"volume": 12.1, "a": 2.893}, "minus_measured": {"volume": 0.14, "a": 0.012}, "volume_above_measured_percent": 1.2, "vCPU_hours": 0.024, "longest_run": "Our DFT code, PBE relaxation (2 atoms, 8,788 k-points, 4 steps): 8 s on 4 vCPUs (AMD EPYC)"}, {"method": "PBEsol", "program": "our DFT code", "values": {"volume": 11.72, "a": 2.862}, "minus_measured": {"volume": -0.24, "a": -0.019}, "volume_above_measured_percent": -1.9, "vCPU_hours": 0.016, "longest_run": "Our DFT code, PBEsol relaxation (2 atoms, 9,826 k-points, 4 steps): 5 s on 4 vCPUs (AMD EPYC)"}, {"method": "PBEsol", "program": "VASP 6.6.1", "values": {"volume": 11.74, "a": 2.863}, "minus_measured": {"volume": -0.22, "a": -0.018}, "volume_above_measured_percent": -1.8}, {"method": "revPBE", "program": "our DFT code", "values": {"volume": 12.32, "a": 2.91}, "minus_measured": {"volume": 0.36, "a": 0.029}, "volume_above_measured_percent": 3.1, "vCPU_hours": 0.017, "longest_run": "Our DFT code, revPBE relaxation (2 atoms, 8,788 k-points, 4 steps): 5 s on 4 vCPUs (AMD EPYC)"}, {"method": "RPBE", "program": "our DFT code", "values": {"volume": 12.4, "a": 2.916}, "minus_measured": {"volume": 0.44, "a": 0.035}, "volume_above_measured_percent": 3.7, "vCPU_hours": 0.017, "longest_run": "Our DFT code, RPBE relaxation (2 atoms, 8,788 k-points, 4 steps): 5 s on 4 vCPUs (AMD EPYC)"}, {"method": "PBEsol, at 300 K with vibrations, on the crystal relaxed again in that", "program": "Our DFT code; the learned potential PET-OMAD; the learned potential PET-MAD; the learned potential PET-OMat", "relaxed_again_from": "r²SCAN", "calculation": "quasi-harmonic phonons", "notes": ["Learned potentials only chose its wavevectors and screened its stability."], "values": {"volume": 11.88}, "details": {"volume": "and 11.72 without them"}, "minus_measured": {"volume": -0.08}, "vCPU_hours": 0.27, "longest_run": "Our DFT code, PBEsol single point (12 atoms, 200 k-points): 28 s on 4 vCPUs (Intel Xeon)"}], "GGAs with dispersion forces": [{"method": "BEEF-vdW", "program": "VASP 6.6.1", "values": {"volume": 12.21, "a": 2.901}, "minus_measured": {"volume": 0.25, "a": 0.02}, "volume_above_measured_percent": 2.1}, {"method": "optB86b-vdW", "program": "VASP 6.6.1", "values": {"volume": 11.91, "a": 2.877}, "minus_measured": {"volume": -0.05, "a": -0.004}, "volume_above_measured_percent": -0.4}, {"method": "optB88-vdW", "program": "VASP 6.6.1", "values": {"volume": 12.03, "a": 2.887}, "minus_measured": {"volume": 0.07, "a": 0.006}, "volume_above_measured_percent": 0.7}, {"method": "PBE+D3", "program": "our DFT code", "values": {"volume": 11.66, "a": 2.857}, "minus_measured": {"volume": -0.3, "a": -0.024}, "volume_above_measured_percent": -2.4, "vCPU_hours": 0.028, "longest_run": "Our DFT code, PBE+D3 relaxation (2 atoms, 9,826 k-points, 4 steps): 9 s on 4 vCPUs (AMD EPYC)"}, {"method": "rev-vdW-DF2", "program": "VASP 6.6.1", "values": {"volume": 11.93, "a": 2.879}, "minus_measured": {"volume": -0.03, "a": -0.002}, "volume_above_measured_percent": -0.2}, {"method": "revPBE+D3", "program": "our DFT code", "values": {"volume": 11.46, "a": 2.841}, "minus_measured": {"volume": -0.5, "a": -0.04}, "volume_above_measured_percent": -4.1, "vCPU_hours": 0.019, "longest_run": "Our DFT code, revPBE+D3 relaxation (2 atoms, 9,826 k-points, 4 steps): 6 s on 4 vCPUs (AMD EPYC)"}, {"method": "rVV10", "program": "VASP 6.6.1", "values": {"volume": 12.2, "a": 2.9}, "minus_measured": {"volume": 0.24, "a": 0.019}, "volume_above_measured_percent": 2.0}, {"method": "vdW-DF-cx", "program": "VASP 6.6.1", "values": {"volume": 11.82, "a": 2.87}, "minus_measured": {"volume": -0.14, "a": -0.011}, "volume_above_measured_percent": -1.1}, {"method": "vdW-DF2", "program": "VASP 6.6.1", "values": {"volume": 12.66, "a": 2.936}, "minus_measured": {"volume": 0.7, "a": 0.055}, "volume_above_measured_percent": 5.9}, {"method": "vdW-DF3-opt2", "program": "VASP 6.6.1", "values": {"volume": 11.89, "a": 2.876}, "minus_measured": {"volume": -0.07, "a": -0.005}, "volume_above_measured_percent": -0.6}], "meta-GGAs": [{"method": "LAK", "program": "VASP 6.6.1", "values": {"volume": 12.1, "a": 2.892}, "minus_measured": {"volume": 0.14, "a": 0.011}, "volume_above_measured_percent": 1.2}, {"method": "MS2", "program": "VASP 6.6.1", "values": {"volume": 11.72, "a": 2.862}, "minus_measured": {"volume": -0.24, "a": -0.019}, "volume_above_measured_percent": -2.0}, {"method": "OFR2", "program": "VASP 6.6.1", "values": {"volume": 11.68, "a": 2.859}, "minus_measured": {"volume": -0.28, "a": -0.022}, "volume_above_measured_percent": -2.3}, {"method": "revTPSS", "program": "VASP 6.6.1", "values": {"volume": 11.7, "a": 2.861}, "minus_measured": {"volume": -0.26, "a": -0.02}, "volume_above_measured_percent": -2.1}, {"method": "r²SCAN", "program": "our DFT code", "values": {"volume": 11.74, "a": 2.863}, "minus_measured": {"volume": -0.22, "a": -0.018}, "volume_above_measured_percent": -1.8, "vCPU_hours": 0.11, "longest_run": "Our DFT code, r²SCAN relaxation (2 atoms, 9,826 k-points, 4 steps): 37 s on 4 vCPUs (Intel Xeon)"}, {"method": "r²SCAN", "program": "VASP 6.6.1", "values": {"volume": 11.7, "a": 2.86}, "minus_measured": {"volume": -0.26, "a": -0.021}, "volume_above_measured_percent": -2.1}, {"method": "r²SCAN", "program": "ABINIT 10.8.3", "values": {"volume": 11.8, "a": 2.868}, "minus_measured": {"volume": -0.16, "a": -0.013}, "volume_above_measured_percent": -1.3}, {"method": "r²SCAN+D3", "program": "our DFT code", "values": {"volume": 11.55, "a": 2.848}, "minus_measured": {"volume": -0.41, "a": -0.033}, "volume_above_measured_percent": -3.4, "vCPU_hours": 0.029, "longest_run": "Our DFT code, r²SCAN+D3 relaxation (2 atoms, 9,826 k-points, 4 steps): 8 s on 4 vCPUs (AMD EPYC)"}, {"method": "r²SCAN+D4", "program": "our DFT code", "values": {"volume": 11.62, "a": 2.854}, "minus_measured": {"volume": -0.34, "a": -0.027}, "volume_above_measured_percent": -2.8, "vCPU_hours": 0.028, "longest_run": "Our DFT code, r²SCAN+D4 relaxation (2 atoms, 9,826 k-points, 4 steps): 8 s on 4 vCPUs (AMD EPYC)"}, {"method": "r²SCAN+rVV10", "program": "our DFT code", "values": {"volume": 11.66, "a": 2.857}, "minus_measured": {"volume": -0.3, "a": -0.024}, "volume_above_measured_percent": -2.5, "vCPU_hours": 0.03, "longest_run": "Our DFT code, r²SCAN+rVV10 relaxation (2 atoms, 9,826 k-points, 4 steps): 9 s on 4 vCPUs (AMD EPYC)"}, {"method": "r²SCAN-L", "program": "VASP 6.6.1", "values": {"volume": 11.82, "a": 2.87}, "minus_measured": {"volume": -0.14, "a": -0.011}, "volume_above_measured_percent": -1.1}, {"method": "r²SCAN, at 300 K with vibrations", "program": "Our DFT code; the learned potential PET-OMAD; the learned potential PET-MAD; the learned potential PET-OMat", "structure_from": "r²SCAN", "calculation": "quasi-harmonic phonons", "notes": ["Learned potentials only chose its wavevectors and screened its stability."], "values": {"volume": 11.89}, "details": {"volume": "and 11.74 without them"}, "minus_measured": {"volume": -0.07}, "vCPU_hours": 0.78, "longest_run": "Our DFT code, r²SCAN single point (12 atoms, 210 k-points): 32 s on 16 vCPUs (AMD EPYC)"}], "hybrid functionals": [{"method": "B3LYP", "program": "our DFT code", "values": {"volume": 12.08, "a": 2.891}, "minus_measured": {"volume": 0.12, "a": 0.01}, "volume_above_measured_percent": 1.0, "vCPU_hours": 1.7, "longest_run": "Our DFT code, B3LYP single point (2 atoms, 2,048 k-points, spin-polarised): 2.4 min on 16 vCPUs (Intel Xeon)"}, {"method": "HSE06", "program": "our DFT code", "values": {"volume": 11.77, "a": 2.866}, "minus_measured": {"volume": -0.19, "a": -0.015}, "volume_above_measured_percent": -1.6, "vCPU_hours": 0.8, "longest_run": "Our DFT code, HSE06 relaxation (2 atoms, 2,048 k-points, 4 steps): 59 s on 16 vCPUs (AMD EPYC)"}, {"method": "HSE06+D3", "program": "our DFT code", "values": {"volume": 11.24, "a": 2.823}, "minus_measured": {"volume": -0.72, "a": -0.058}, "volume_above_measured_percent": -6.0, "vCPU_hours": 0.97, "longest_run": "Our DFT code, HSE06+D3 relaxation (2 atoms, 2,048 k-points, 5 steps): 1.9 min on 16 vCPUs (AMD EPYC)"}, {"method": "HSEsol", "program": "our DFT code", "values": {"volume": 11.5, "a": 2.844}, "minus_measured": {"volume": -0.46, "a": -0.037}, "volume_above_measured_percent": -3.8, "vCPU_hours": 1.1, "longest_run": "Our DFT code, HSEsol relaxation (2 atoms, 2,048 k-points, 4 steps): 69 s on 16 vCPUs (AMD EPYC)"}, {"method": "PBE0", "program": "our DFT code", "values": {"volume": 11.76, "a": 2.866}, "minus_measured": {"volume": -0.2, "a": -0.015}, "volume_above_measured_percent": -1.6, "vCPU_hours": 2.1, "longest_run": "Our DFT code, PBE0 relaxation (2 atoms, 2,048 k-points, 4 steps): 3.6 min on 16 vCPUs (Intel Xeon)"}, {"method": "r²SCAN0", "program": "our DFT code", "values": {"volume": 11.52, "a": 2.846}, "minus_measured": {"volume": -0.44, "a": -0.035}, "volume_above_measured_percent": -3.6, "vCPU_hours": 1.2, "longest_run": "Our DFT code, r²SCAN0 relaxation (2 atoms, 2,048 k-points, 4 steps): 98 s on 16 vCPUs (AMD EPYC)"}, {"method": "r²SCANh", "program": "our DFT code", "values": {"volume": 11.64, "a": 2.855}, "minus_measured": {"volume": -0.32, "a": -0.026}, "volume_above_measured_percent": -2.6, "vCPU_hours": 1.1, "longest_run": "Our DFT code, r²SCANh relaxation (2 atoms, 2,048 k-points, 4 steps): 99 s on 16 vCPUs (AMD EPYC)"}]}, "without_a_value": [{"methods": ["PBE+U in our DFT code"], "why": "Our set-up doesn't run it: PBE+U's Hubbard U and elements' energies were fitted to oxides, and don't hold in an alloy."}, {"methods": ["SCAN in VASP"], "why": "Our set-up doesn't run it."}, {"methods": ["AFQMC on the volume, on r²SCAN in our DFT code"], "why": "Our set-up doesn't run it: As it's set up here, AFQMC walks closed shells at one k-point, so it takes only an insulator without moments, and this crystal isn't one."}]}